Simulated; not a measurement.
{"formula": "Li2Se", "space_group": "Fm-3m", "property": "cell", "units": {"volume": "Å³ per atom", "a": "Å"}, "notes": ["The measured volume is a single paper's, mostly at room temperature, and other papers' can differ from it by 1 or 2%.", "A calculated cell leaves out zero-point and thermal expansion, unless its method names them.", "The starting structure is a measured one from the Crystallography Open Database, with 3 atoms in the primitive cell.", "A method without structure_from relaxed the crystal itself. Its time sums all of its runs on this crystal, with any search of magnetic orders. A method with structure_from starts from that ground state, whose runs its time leaves out, and so does one with relaxed_again_from, which then relaxes the crystal by its own method. Runs on elements and free atoms, which many crystals share, are mostly left out too. Machines differ, so like runs' times can differ severalfold. K-points are counted before symmetry."], "measured": [{"quantity": "volume", "value": 18.05, "conditions": "at an unlisted temperature", "source": "Zintl et al., Zeitschrift für Elektrochemie und angewandte physikalische Chemie 40, 588, 1934; COD 1011373", "remark": "Cells that old were often given in kX units, and so may be 0.2% too short."}, {"quantity": "a", "value": 6.005, "conditions": "at an unlisted temperature", "source": "Zintl et al., Zeitschrift für Elektrochemie und angewandte physikalische Chemie 40, 588, 1934; COD 1011373"}], "calculated": {"learned potentials": [{"method": "MACE-MPA-0 (a learned potential that was trained on PBE), at its own relaxed structure and not DFT's", "program": "UPET 0.3.1; MACE 0.3.16; ASE 3.30", "calculation": "a look by learned potentials", "values": {"volume": 18.44}, "minus_measured": {"volume": 0.39}, "vCPU_hours": 0.18, "longest_run": "The learned potentials MACE-MPA-0, PET-MAD, PET-OMat and PET-OMATPES, relaxation in each (16 atoms): 58 s on 4 vCPUs (AMD EPYC)", "time_is_shared_with": ["PET-MAD", "PET-OMATPES", "PET-OMat"]}, {"method": "PET-MAD (a learned potential that was trained on r²SCAN), at its own relaxed structure and not DFT's", "program": "UPET 0.3.1; MACE 0.3.16; ASE 3.30", "calculation": "a look by learned potentials", "values": {"volume": 17.86}, "minus_measured": {"volume": -0.19}, "vCPU_hours": 0.18, "longest_run": "The learned potentials MACE-MPA-0, PET-MAD, PET-OMat and PET-OMATPES, relaxation in each (16 atoms): 58 s on 4 vCPUs (AMD EPYC)", "time_is_shared_with": ["PET-OMATPES", "PET-OMat", "MACE-MPA-0"]}, {"method": "PET-OMat (a learned potential that was trained on PBE), at its own relaxed structure and not DFT's", "program": "UPET 0.3.1; MACE 0.3.16; ASE 3.30", "calculation": "a look by learned potentials", "values": {"volume": 17.99}, "minus_measured": {"volume": -0.06}, "vCPU_hours": 0.18, "longest_run": "The learned potentials MACE-MPA-0, PET-MAD, PET-OMat and PET-OMATPES, relaxation in each (16 atoms): 58 s on 4 vCPUs (AMD EPYC)", "time_is_shared_with": ["PET-MAD", "PET-OMATPES", "MACE-MPA-0"]}, {"method": "PET-OMATPES (a learned potential that was trained on r²SCAN), at its own relaxed structure and not DFT's", "program": "UPET 0.3.1; MACE 0.3.16; ASE 3.30", "calculation": "a look by learned potentials", "values": {"volume": 17.73}, "minus_measured": {"volume": -0.32}, "vCPU_hours": 0.18, "longest_run": "The learned potentials MACE-MPA-0, PET-MAD, PET-OMat and PET-OMATPES, relaxation in each (16 atoms): 58 s on 4 vCPUs (AMD EPYC)", "time_is_shared_with": ["PET-MAD", "PET-OMat", "MACE-MPA-0"]}], "the local density approximation": [{"method": "LDA", "program": "our DFT code", "values": {"volume": 16.67, "a": 5.848}, "minus_measured": {"volume": -1.38, "a": -0.157}, "volume_above_measured_percent": -7.6, "vCPU_hours": 0.026, "longest_run": "Our DFT code, LDA single point with band energies (3 atoms, 6×6×6 k-mesh, bands at 46 k-points): 7 s on 4 vCPUs (Intel Xeon)"}], "GGAs": [{"method": "AM05", "program": "VASP 6.6.1", "values": {"volume": 17.81, "a": 5.979}, "minus_measured": {"volume": -0.24, "a": -0.026}, "volume_above_measured_percent": -1.3}, {"method": "BLYP", "program": "our DFT code", "values": {"volume": 18.67, "a": 6.074}, "minus_measured": {"volume": 0.62, "a": 0.069}, "volume_above_measured_percent": 3.5, "vCPU_hours": 0.03, "longest_run": "Our DFT code, BLYP single point with band energies (3 atoms, 6×6×6 k-mesh, bands at 46 k-points): 8 s on 4 vCPUs (Intel Xeon)"}, {"method": "PBE", "program": "VASP 6.6.1", "values": {"volume": 18.07, "a": 6.008}, "minus_measured": {"volume": 0.02, "a": 0.003}, "volume_above_measured_percent": 0.2}, {"method": "PBE", "program": "our DFT code", "values": {"volume": 18.06, "a": 6.007}, "minus_measured": {"volume": 0.01, "a": 0.002}, "volume_above_measured_percent": 0.1, "vCPU_hours": 0.026, "longest_run": "Our DFT code, PBE single point (3 atoms, 9×9×9 k-mesh): 6 s on 4 vCPUs (Intel Xeon)"}, {"method": "PBEsol", "program": "our DFT code", "values": {"volume": 17.52, "a": 5.946}, "minus_measured": {"volume": -0.53, "a": -0.059}, "volume_above_measured_percent": -2.9, "vCPU_hours": 0.022, "longest_run": "Our DFT code, PBEsol single point with band energies (3 atoms, 6×6×6 k-mesh, bands at 46 k-points): 5 s on 4 vCPUs (Intel Xeon)"}, {"method": "PBEsol", "program": "VASP 6.6.1", "values": {"volume": 17.51, "a": 5.945}, "minus_measured": {"volume": -0.54, "a": -0.06}, "volume_above_measured_percent": -3.0}, {"method": "revPBE", "program": "our DFT code", "values": {"volume": 18.74, "a": 6.081}, "minus_measured": {"volume": 0.69, "a": 0.076}, "volume_above_measured_percent": 3.9, "vCPU_hours": 0.03, "longest_run": "Our DFT code, revPBE single point with band energies (3 atoms, 6×6×6 k-mesh, bands at 46 k-points): 7 s on 4 vCPUs (Intel Xeon)"}, {"method": "RPBE", "program": "our DFT code", "values": {"volume": 18.81, "a": 6.089}, "minus_measured": {"volume": 0.76, "a": 0.084}, "volume_above_measured_percent": 4.3, "vCPU_hours": 0.027, "longest_run": "Our DFT code, RPBE single point with band energies (3 atoms, 6×6×6 k-mesh, bands at 46 k-points): 7 s on 4 vCPUs (Intel Xeon)"}], "GGAs with dispersion forces": [{"method": "BEEF-vdW", "program": "VASP 6.6.1", "values": {"volume": 18.18, "a": 6.02}, "minus_measured": {"volume": 0.13, "a": 0.015}, "volume_above_measured_percent": 0.7}, {"method": "optB86b-vdW", "program": "VASP 6.6.1", "values": {"volume": 17.85, "a": 5.983}, "minus_measured": {"volume": -0.2, "a": -0.022}, "volume_above_measured_percent": -1.1}, {"method": "optB88-vdW", "program": "VASP 6.6.1", "values": {"volume": 17.91, "a": 5.991}, "minus_measured": {"volume": -0.14, "a": -0.014}, "volume_above_measured_percent": -0.7}, {"method": "PBE+D3", "program": "our DFT code", "values": {"volume": 16.74, "a": 5.857}, "minus_measured": {"volume": -1.31, "a": -0.148}, "volume_above_measured_percent": -7.2, "vCPU_hours": 0.023, "longest_run": "Our DFT code, PBE+D3 relaxation (3 atoms, 6×6×6 k-mesh, 5 steps): 4 s on 4 vCPUs (Intel Xeon)"}, {"method": "rev-vdW-DF2", "program": "VASP 6.6.1", "values": {"volume": 17.83, "a": 5.982}, "minus_measured": {"volume": -0.22, "a": -0.023}, "volume_above_measured_percent": -1.2}, {"method": "revPBE+D3", "program": "our DFT code", "values": {"volume": 16.1, "a": 5.781}, "minus_measured": {"volume": -1.95, "a": -0.224}, "volume_above_measured_percent": -10.8, "vCPU_hours": 0.027, "longest_run": "Our DFT code, revPBE+D3 relaxation (3 atoms, 6×6×6 k-mesh, 5 steps): 5 s on 4 vCPUs (Intel Xeon)"}, {"method": "rVV10", "program": "VASP 6.6.1", "values": {"volume": 18.14, "a": 6.016}, "minus_measured": {"volume": 0.09, "a": 0.011}, "volume_above_measured_percent": 0.6}, {"method": "vdW-DF-cx", "program": "VASP 6.6.1", "values": {"volume": 18.02, "a": 6.002}, "minus_measured": {"volume": -0.03, "a": -0.003}, "volume_above_measured_percent": -0.1}, {"method": "vdW-DF2", "program": "VASP 6.6.1", "values": {"volume": 18.8, "a": 6.087}, "minus_measured": {"volume": 0.75, "a": 0.082}, "volume_above_measured_percent": 4.2}, {"method": "vdW-DF3-opt2", "program": "VASP 6.6.1", "values": {"volume": 17.66, "a": 5.962}, "minus_measured": {"volume": -0.39, "a": -0.043}, "volume_above_measured_percent": -2.1}], "meta-GGAs": [{"method": "LAK", "program": "VASP 6.6.1", "values": {"volume": 18.22, "a": 6.025}, "minus_measured": {"volume": 0.17, "a": 0.02}, "volume_above_measured_percent": 1.0}, {"method": "MS2", "program": "VASP 6.6.1", "values": {"volume": 17.51, "a": 5.945}, "minus_measured": {"volume": -0.54, "a": -0.06}, "volume_above_measured_percent": -3.0}, {"method": "r²SCAN", "program": "our DFT code", "values": {"volume": 17.86, "a": 5.985}, "minus_measured": {"volume": -0.19, "a": -0.02}, "volume_above_measured_percent": -1.0, "vCPU_hours": 0.022, "longest_run": "Our DFT code, r²SCAN single point (3 atoms, 6×6×6 k-mesh, spin-polarised): 5 s on 4 vCPUs (Intel Xeon)"}, {"method": "r²SCAN", "program": "VASP 6.6.1", "values": {"volume": 17.87, "a": 5.986}, "minus_measured": {"volume": -0.18, "a": -0.019}, "volume_above_measured_percent": -1.0}, {"method": "r²SCAN", "program": "ABINIT 10.8.3", "values": {"volume": 17.92, "a": 5.991}, "minus_measured": {"volume": -0.13, "a": -0.014}, "volume_above_measured_percent": -0.7}, {"method": "r²SCAN+D3", "program": "our DFT code", "values": {"volume": 17.3, "a": 5.921}, "minus_measured": {"volume": -0.75, "a": -0.084}, "volume_above_measured_percent": -4.2, "vCPU_hours": 0.026, "longest_run": "Our DFT code, r²SCAN+D3 single point (3 atoms, 6×6×6 k-mesh, spin-polarised): 5 s on 4 vCPUs (Intel Xeon)"}, {"method": "r²SCAN+D4", "program": "our DFT code", "values": {"volume": 17.68, "a": 5.964}, "minus_measured": {"volume": -0.37, "a": -0.041}, "volume_above_measured_percent": -2.0, "vCPU_hours": 0.023, "longest_run": "Our DFT code, r²SCAN+D4 single point (3 atoms, 6×6×6 k-mesh, spin-polarised): 5 s on 4 vCPUs (Intel Xeon)"}, {"method": "r²SCAN+rVV10", "program": "our DFT code", "values": {"volume": 17.66, "a": 5.962}, "minus_measured": {"volume": -0.39, "a": -0.043}, "volume_above_measured_percent": -2.1, "vCPU_hours": 0.027, "longest_run": "Our DFT code, r²SCAN+rVV10 single point (3 atoms, 6×6×6 k-mesh, spin-polarised): 5 s on 4 vCPUs (Intel Xeon)"}, {"method": "SCAN", "program": "VASP 6.6.1", "values": {"volume": 17.68, "a": 5.964}, "minus_measured": {"volume": -0.37, "a": -0.041}, "volume_above_measured_percent": -2.0}], "hybrid functionals": [{"method": "B3LYP", "program": "our DFT code", "values": {"volume": 18.24, "a": 6.026}, "minus_measured": {"volume": 0.19, "a": 0.021}, "volume_above_measured_percent": 1.1, "vCPU_hours": 0.079, "longest_run": "Our DFT code, r²SCAN single point (3 atoms, 9×9×9 k-mesh): 7 s on 4 vCPUs (Intel Xeon)"}, {"method": "HSE06", "program": "our DFT code", "values": {"volume": 17.76, "a": 5.973}, "minus_measured": {"volume": -0.29, "a": -0.032}, "volume_above_measured_percent": -1.6, "vCPU_hours": 0.071, "longest_run": "Our DFT code, r²SCAN single point (3 atoms, 6×6×6 k-mesh, spin-polarised): 5 s on 4 vCPUs (Intel Xeon)"}, {"method": "HSE06", "program": "VASP 6.6.1", "values": {"volume": 17.86, "a": 5.984}, "minus_measured": {"volume": -0.19, "a": -0.021}, "volume_above_measured_percent": -1.0}, {"method": "HSE06+D3", "program": "our DFT code", "values": {"volume": 16.31, "a": 5.805}, "minus_measured": {"volume": -1.74, "a": -0.2}, "volume_above_measured_percent": -9.6, "vCPU_hours": 0.088, "longest_run": "Our DFT code, r²SCAN+rVV10 single point with band energies (3 atoms, 6×6×6 k-mesh, bands at 6 k-points): 7 s on 4 vCPUs (Intel Xeon)"}, {"method": "HSEsol", "program": "our DFT code", "values": {"volume": 17.45, "a": 5.939}, "minus_measured": {"volume": -0.6, "a": -0.066}, "volume_above_measured_percent": -3.3, "vCPU_hours": 0.073, "longest_run": "Our DFT code, r²SCAN single point (3 atoms, 9×9×9 k-mesh): 7 s on 4 vCPUs (Intel Xeon)"}, {"method": "PBE0", "program": "our DFT code", "values": {"volume": 17.77, "a": 5.974}, "minus_measured": {"volume": -0.28, "a": -0.031}, "volume_above_measured_percent": -1.5, "vCPU_hours": 0.094, "longest_run": "Our DFT code, PBE0 relaxation (3 atoms, 4×4×4 k-mesh, 4 steps): 8 s on 16 vCPUs (AMD EPYC)"}, {"method": "r²SCAN0", "program": "our DFT code", "values": {"volume": 17.72, "a": 5.969}, "minus_measured": {"volume": -0.33, "a": -0.036}, "volume_above_measured_percent": -1.8, "vCPU_hours": 0.082, "longest_run": "Our DFT code, r²SCAN single point (3 atoms, 9×9×9 k-mesh): 7 s on 4 vCPUs (Intel Xeon)"}, {"method": "r²SCANh", "program": "our DFT code", "values": {"volume": 17.86, "a": 5.985}, "minus_measured": {"volume": -0.19, "a": -0.02}, "volume_above_measured_percent": -1.0, "vCPU_hours": 0.074, "longest_run": "Our DFT code, r²SCANh relaxation (3 atoms, 4×4×4 k-mesh, 2 steps): 6 s on 16 vCPUs (Intel Xeon)"}]}, "without_a_value": [{"methods": ["revTPSS in VASP"], "why": "Our set-up doesn't run it."}, {"methods": ["r²SCAN-L in VASP"], "why": "Our set-up doesn't run it."}, {"methods": ["OFR2 in VASP"], "why": "Our set-up doesn't run it."}]}